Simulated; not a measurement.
{"formula": "FeOCl", "space_group": "Pmmn", "property": "cell", "units": {"volume": "Å³ per atom", "a": "Å", "b": "Å", "c": "Å"}, "notes": ["The measured volume is a single paper's, mostly at room temperature, and other papers' can differ from it by 1 or 2%.", "A calculated cell leaves out zero-point and thermal expansion, unless its method names them.", "The starting structure is a measured one from the Crystallography Open Database, with 6 atoms in the primitive cell.", "The ground states with a U are in r²SCAN+U+rVV10 (U = 2.5 eV on Fe) and PBE+U (U = 3.5 eV on Fe).", "Each ground state has the lowest of a few collinear magnetic orders, which needn't be the real crystal's.", "A method without structure_from relaxed the crystal itself. Its time sums all of its runs on this crystal, with any search of magnetic orders. A method with structure_from starts from that ground state, whose runs its time leaves out, and so does one with relaxed_again_from, which then relaxes the crystal by its own method. Runs on elements and free atoms, which many crystals share, are mostly left out too. Machines differ, so like runs' times can differ severalfold. K-points are counted before symmetry."], "caution": "Some of these results are doubtful; see the notes after them.", "measured": [{"quantity": "volume", "value": 16.47, "conditions": "at an unlisted temperature", "source": "Lind, Acta Crystallographica B 26, 1058, 1970; COD 2106381"}, {"quantity": "a", "value": 3.302, "conditions": "at an unlisted temperature", "source": "Lind, Acta Crystallographica B 26, 1058, 1970; COD 2106381"}, {"quantity": "b", "value": 3.78, "conditions": "at an unlisted temperature", "source": "Lind, Acta Crystallographica B 26, 1058, 1970; COD 2106381"}, {"quantity": "c", "value": 7.917, "conditions": "at an unlisted temperature", "source": "Lind, Acta Crystallographica B 26, 1058, 1970; COD 2106381"}], "calculated": {"learned potentials": [{"method": "PET-OMATPES (a learned potential that was trained on r²SCAN), at its own relaxed structure and not DFT's", "program": "UPET 0.3.1; MACE 0.3.16; ASE 3.30", "calculation": "a look by learned potentials", "notes": ["If its parts are held together only weakly, the volume can be far off, since the energy then changes little with the gaps between them and no potential has dispersion."], "values": {"volume": 16.96}, "minus_measured": {"volume": 0.49}, "vCPU_hours": 0.44, "longest_run": "The learned potentials MACE-MPA-0, PET-MAD, PET-OMat and PET-OMATPES, relaxation in each (8 atoms): 48 s on 4 vCPUs (AMD EPYC)"}], "the local density approximation": [{"method": "LDA", "program": "our DFT code", "notes": ["The ground state's runs didn't search the filling of the open d or f shell, so a state of lower energy, perhaps with a gap, may have been missed."], "values": {"volume": 13.23, "a": 3.073, "b": 3.634, "c": 7.107}, "minus_measured": {"volume": -3.24, "a": -0.229, "b": -0.146, "c": -0.81}, "volume_above_measured_percent": -19.7, "magnetic_order": "ferromagnetic, undecided", "vCPU_hours": 6.0, "longest_run": "Our DFT code, LDA relaxation (24 atoms, 288 k-points, spin-polarised, 2 steps): 3.2 min on 16 vCPUs (AMD EPYC)"}], "GGAs": [{"method": "BLYP", "program": "our DFT code", "caution": "Some of these results are doubtful; see the notes after them.", "values": {"volume": 26.22}, "minus_measured": {"volume": 9.75}, "volume_above_measured_percent": 59.2, "magnetic_order": "antiferromagnetic", "vCPU_hours": 3.3, "longest_run": "Our DFT code, BLYP relaxation, unconverged (6 atoms, 336 k-points, spin-polarised, 30 steps): 14 min on 4 vCPUs (Intel Xeon)"}, {"method": "PBE", "program": "VASP 6.6.1", "values": {"volume": 18.37, "a": 3.376, "b": 3.698, "c": 8.831}, "minus_measured": {"volume": 1.9, "a": 0.074, "b": -0.082, "c": 0.914}, "volume_above_measured_percent": 11.6, "magnetic_order": "antiferromagnetic"}, {"method": "PBE", "program": "our DFT code", "values": {"volume": 18.53, "a": 3.378, "b": 3.694, "c": 8.907}, "minus_measured": {"volume": 2.06, "a": 0.076, "b": -0.086, "c": 0.99}, "volume_above_measured_percent": 12.5, "magnetic_order": "antiferromagnetic", "vCPU_hours": 2.0, "longest_run": "Our DFT code, PBE relaxation (6 atoms, 336 k-points, spin-polarised, 18 steps): 4.9 min on 4 vCPUs (AMD EPYC)"}, {"method": "PBEsol", "program": "our DFT code", "values": {"volume": 16.45, "a": 3.324, "b": 3.64, "c": 8.16}, "minus_measured": {"volume": -0.02, "a": 0.022, "b": -0.14, "c": 0.243}, "volume_above_measured_percent": -0.1, "magnetic_order": "antiferromagnetic", "vCPU_hours": 2.0, "longest_run": "Our DFT code, PBEsol relaxation (6 atoms, 336 k-points, spin-polarised, 16 steps): 2.0 min on 4 vCPUs (Intel Xeon)"}, {"method": "PBEsol", "program": "VASP 6.6.1", "values": {"volume": 16.4, "a": 3.323, "b": 3.641, "c": 8.135}, "minus_measured": {"volume": -0.07, "a": 0.021, "b": -0.139, "c": 0.218}, "volume_above_measured_percent": -0.4, "magnetic_order": "antiferromagnetic"}, {"method": "revPBE", "program": "our DFT code", "caution": "Some of these results are doubtful; see the notes after them.", "values": {"volume": 21.83, "a": 3.404, "b": 3.739, "c": 10.289}, "minus_measured": {"volume": 5.36, "a": 0.102, "b": -0.041, "c": 2.372}, "volume_above_measured_percent": 32.5, "magnetic_order": "antiferromagnetic", "vCPU_hours": 1.7, "longest_run": "Our DFT code, revPBE relaxation (6 atoms, 336 k-points, spin-polarised, 28 steps): 4.8 min on 4 vCPUs (Intel Xeon)"}, {"method": "RPBE", "program": "our DFT code", "caution": "Some of these results are doubtful; see the notes after them.", "values": {"volume": 20.34, "a": 3.414, "b": 3.751, "c": 9.526}, "minus_measured": {"volume": 3.87, "a": 0.112, "b": -0.029, "c": 1.609}, "volume_above_measured_percent": 23.5, "magnetic_order": "antiferromagnetic", "vCPU_hours": 1.5, "longest_run": "Our DFT code, RPBE relaxation (6 atoms, 336 k-points, spin-polarised, 21 steps): 3.5 min on 4 vCPUs (Intel Xeon)"}], "GGAs with dispersion forces": [{"method": "BEEF-vdW", "program": "VASP 6.6.1", "values": {"volume": 17.5, "a": 3.404, "b": 3.721, "c": 8.292}, "minus_measured": {"volume": 1.03, "a": 0.102, "b": -0.059, "c": 0.375}, "volume_above_measured_percent": 6.3, "magnetic_order": "antiferromagnetic"}, {"method": "optB86b-vdW", "program": "VASP 6.6.1", "values": {"volume": 16.01, "a": 3.351, "b": 3.661, "c": 7.83}, "minus_measured": {"volume": -0.46, "a": 0.049, "b": -0.119, "c": -0.087}, "volume_above_measured_percent": -2.8, "magnetic_order": "antiferromagnetic"}, {"method": "optB88-vdW", "program": "VASP 6.6.1", "values": {"volume": 16.18, "a": 3.372, "b": 3.666, "c": 7.852}, "minus_measured": {"volume": -0.29, "a": 0.07, "b": -0.114, "c": -0.065}, "volume_above_measured_percent": -1.8, "magnetic_order": "antiferromagnetic"}, {"method": "PBE+D3", "program": "our DFT code", "caution": "Some of these results are doubtful; see the notes after them.", "values": {"volume": 16.32, "a": 3.361, "b": 3.667, "c": 7.948}, "minus_measured": {"volume": -0.15, "a": 0.059, "b": -0.113, "c": 0.031}, "volume_above_measured_percent": -0.9, "magnetic_order": "antiferromagnetic", "vCPU_hours": 1.6, "longest_run": "Our DFT code, PBE+D3 relaxation (6 atoms, 336 k-points, spin-polarised, 13 steps): 3.0 min on 4 vCPUs (AMD EPYC)", "notes_on_the_results": {"notes": ["D3's coefficients change steeply with this crystal's size, which may have given it a false cell, energy, modulus or magnetic order."]}}, {"method": "rev-vdW-DF2", "program": "VASP 6.6.1", "values": {"volume": 16.1, "a": 3.359, "b": 3.658, "c": 7.86}, "minus_measured": {"volume": -0.37, "a": 0.057, "b": -0.122, "c": -0.057}, "volume_above_measured_percent": -2.3, "magnetic_order": "antiferromagnetic"}, {"method": "revPBE+D3", "program": "our DFT code", "caution": "Some of these results are doubtful; see the notes after them.", "values": {"volume": 16.32, "a": 3.368, "b": 3.679, "c": 7.904}, "minus_measured": {"volume": -0.15, "a": 0.066, "b": -0.101, "c": -0.013}, "volume_above_measured_percent": -0.9, "magnetic_order": "antiferromagnetic", "vCPU_hours": 1.1, "longest_run": "Our DFT code, revPBE+D3 relaxation (6 atoms, 336 k-points, spin-polarised, 14 steps): 3.2 min on 4 vCPUs (Intel Xeon)", "notes_on_the_results": {"notes": ["D3's coefficients change steeply with this crystal's size, which may have given it a false cell, energy, modulus or magnetic order."]}}, {"method": "rVV10", "program": "VASP 6.6.1", "values": {"volume": 16.22, "a": 3.405, "b": 3.669, "c": 7.79}, "minus_measured": {"volume": -0.25, "a": 0.103, "b": -0.111, "c": -0.127}, "volume_above_measured_percent": -1.5, "magnetic_order": "antiferromagnetic"}, {"method": "vdW-DF-cx", "program": "VASP 6.6.1", "values": {"volume": 16.14, "a": 3.334, "b": 3.659, "c": 7.94}, "minus_measured": {"volume": -0.33, "a": 0.032, "b": -0.121, "c": 0.023}, "volume_above_measured_percent": -2.0, "magnetic_order": "antiferromagnetic"}, {"method": "vdW-DF2", "program": "VASP 6.6.1", "values": {"volume": 17.31, "a": 3.485, "b": 3.697, "c": 8.064}, "minus_measured": {"volume": 0.84, "a": 0.183, "b": -0.083, "c": 0.147}, "volume_above_measured_percent": 5.1, "magnetic_order": "antiferromagnetic"}, {"method": "vdW-DF3-opt2", "program": "VASP 6.6.1", "values": {"volume": 15.87, "a": 3.354, "b": 3.648, "c": 7.783}, "minus_measured": {"volume": -0.6, "a": 0.052, "b": -0.132, "c": -0.134}, "volume_above_measured_percent": -3.6, "magnetic_order": "antiferromagnetic"}], "meta-GGAs": [{"method": "LAK", "program": "VASP 6.6.1", "values": {"volume": 16.7, "a": 3.362, "b": 3.753, "c": 7.938}, "minus_measured": {"volume": 0.23, "a": 0.06, "b": -0.027, "c": 0.021}, "volume_above_measured_percent": 1.4, "magnetic_order": "antiferromagnetic"}, {"method": "r²SCAN", "program": "our DFT code", "values": {"volume": 16.88, "a": 3.326, "b": 3.736, "c": 8.153}, "minus_measured": {"volume": 0.41, "a": 0.024, "b": -0.044, "c": 0.236}, "volume_above_measured_percent": 2.5, "magnetic_order": "antiferromagnetic", "vCPU_hours": 1.9, "longest_run": "Our DFT code, r²SCAN relaxation (12 atoms, 40 k-points, spin-polarised, 14 steps): 1.9 min on 16 vCPUs (Intel Xeon)"}, {"method": "r²SCAN", "program": "VASP 6.6.1", "values": {"volume": 16.83, "a": 3.322, "b": 3.739, "c": 8.131}, "minus_measured": {"volume": 0.36, "a": 0.02, "b": -0.041, "c": 0.214}, "volume_above_measured_percent": 2.2, "magnetic_order": "antiferromagnetic"}, {"method": "r²SCAN", "program": "ABINIT 10.8.3", "values": {"volume": 16.96, "a": 3.325, "b": 3.742, "c": 8.178}, "minus_measured": {"volume": 0.49, "a": 0.023, "b": -0.038, "c": 0.261}, "volume_above_measured_percent": 3.0, "magnetic_order": "antiferromagnetic"}, {"method": "r²SCAN+D3", "program": "our DFT code", "values": {"volume": 16.31, "a": 3.318, "b": 3.726, "c": 7.916}, "minus_measured": {"volume": -0.16, "a": 0.016, "b": -0.054, "c": -0.001}, "volume_above_measured_percent": -1.0, "magnetic_order": "antiferromagnetic", "vCPU_hours": 1.3, "longest_run": "Our DFT code, r²SCAN+D3 relaxation (6 atoms, 180 k-points, spin-polarised, 11 steps): 4.9 min on 4 vCPUs (Intel Xeon)"}, {"method": "r²SCAN+D4", "program": "our DFT code", "values": {"volume": 16.31, "a": 3.319, "b": 3.724, "c": 7.919}, "minus_measured": {"volume": -0.16, "a": 0.017, "b": -0.056, "c": 0.002}, "volume_above_measured_percent": -1.0, "magnetic_order": "antiferromagnetic", "vCPU_hours": 1.7, "longest_run": "Our DFT code, r²SCAN+D4 relaxation (6 atoms, 180 k-points, spin-polarised, 11 steps): 4.8 min on 4 vCPUs (Intel Xeon)"}, {"method": "r²SCAN+rVV10", "program": "our DFT code", "values": {"volume": 16.15, "a": 3.316, "b": 3.722, "c": 7.849}, "minus_measured": {"volume": -0.32, "a": 0.014, "b": -0.058, "c": -0.068}, "volume_above_measured_percent": -2.0, "magnetic_order": "antiferromagnetic", "vCPU_hours": 1.6, "longest_run": "Our DFT code, r²SCAN+rVV10 single point (6 atoms, 384 k-points, spin-polarised): 76 s on 4 vCPUs (Intel Xeon)"}], "functionals with a Hubbard U": [{"method": "PBE+U", "program": "our DFT code", "values": {"volume": 19.17, "a": 3.353, "b": 3.825, "c": 8.97}, "minus_measured": {"volume": 2.7, "a": 0.051, "b": 0.045, "c": 1.053}, "volume_above_measured_percent": 16.4, "magnetic_order": "antiferromagnetic", "vCPU_hours": 1.5, "longest_run": "Our DFT code, PBE+U relaxation (6 atoms, 80 k-points, spin-polarised, 16 steps): 2.0 min on 4 vCPUs (AMD EPYC)"}, {"method": "r²SCAN+U+rVV10", "program": "our DFT code", "values": {"volume": 16.41, "a": 3.297, "b": 3.779, "c": 7.9}, "minus_measured": {"volume": -0.06, "a": -0.005, "b": -0.001, "c": -0.017}, "volume_above_measured_percent": -0.4, "magnetic_order": "antiferromagnetic", "vCPU_hours": 1.2, "longest_run": "Our DFT code, r²SCAN+U+rVV10 relaxation (6 atoms, 80 k-points, spin-polarised, 11 steps): 2.2 min on 4 vCPUs (Intel Xeon)"}], "hybrid functionals": [{"method": "B3LYP", "program": "our DFT code", "caution": "Some of these results are doubtful; see the notes after them.", "values": {"volume": 23.39, "a": 3.364, "b": 3.778, "c": 11.044}, "minus_measured": {"volume": 6.92, "a": 0.062, "b": -0.002, "c": 3.127}, "volume_above_measured_percent": 42.0, "magnetic_order": "antiferromagnetic", "vCPU_hours": 26, "longest_run": "Our DFT code, B3LYP relaxation (12 atoms, 32 k-points, spin-polarised, 27 steps): 60 min on 16 vCPUs (AMD EPYC)"}, {"method": "HSE06", "program": "our DFT code", "values": {"volume": 18.45, "a": 3.312, "b": 3.776, "c": 8.853}, "minus_measured": {"volume": 1.98, "a": 0.01, "b": -0.004, "c": 0.936}, "volume_above_measured_percent": 12.0, "magnetic_order": "antiferromagnetic", "vCPU_hours": 14, "longest_run": "Our DFT code, HSE06 relaxation (12 atoms, 32 k-points, spin-polarised, 12 steps): 23 min on 16 vCPUs (AMD EPYC)"}, {"method": "HSE06+D3", "program": "our DFT code", "values": {"volume": 16.31, "a": 3.295, "b": 3.752, "c": 7.917}, "minus_measured": {"volume": -0.16, "a": -0.007, "b": -0.028, "c": 0.0}, "volume_above_measured_percent": -0.9, "magnetic_order": "antiferromagnetic", "vCPU_hours": 6.9, "longest_run": "Our DFT code, HSE06+D3 relaxation (12 atoms, 32 k-points, spin-polarised, 7 steps): 7.8 min on 16 vCPUs (AMD EPYC)"}, {"method": "HSEsol", "program": "our DFT code", "values": {"volume": 17.05, "a": 3.281, "b": 3.742, "c": 8.329}, "minus_measured": {"volume": 0.58, "a": -0.021, "b": -0.038, "c": 0.412}, "volume_above_measured_percent": 3.5, "magnetic_order": "antiferromagnetic", "vCPU_hours": 9.5, "longest_run": "Our DFT code, HSEsol relaxation (12 atoms, 32 k-points, spin-polarised, 8 steps): 16 min on 16 vCPUs (AMD EPYC)"}, {"method": "PBE0", "program": "our DFT code", "values": {"volume": 18.44, "a": 3.311, "b": 3.774, "c": 8.852}, "minus_measured": {"volume": 1.97, "a": 0.009, "b": -0.006, "c": 0.935}, "volume_above_measured_percent": 11.9, "magnetic_order": "antiferromagnetic", "vCPU_hours": 12, "longest_run": "Our DFT code, PBE0 relaxation (12 atoms, 32 k-points, spin-polarised, 12 steps): 16 min on 16 vCPUs (Intel Xeon)"}, {"method": "r²SCAN0", "program": "our DFT code", "values": {"volume": 16.95, "a": 3.297, "b": 3.765, "c": 8.192}, "minus_measured": {"volume": 0.48, "a": -0.005, "b": -0.015, "c": 0.275}, "volume_above_measured_percent": 2.9, "magnetic_order": "antiferromagnetic", "vCPU_hours": 9.2, "longest_run": "Our DFT code, r²SCAN0 relaxation (12 atoms, 32 k-points, spin-polarised, 7 steps): 16 min on 16 vCPUs (AMD EPYC)"}, {"method": "r²SCANh", "program": "our DFT code", "values": {"volume": 16.95, "a": 3.311, "b": 3.755, "c": 8.177}, "minus_measured": {"volume": 0.48, "a": 0.009, "b": -0.025, "c": 0.26}, "volume_above_measured_percent": 2.9, "magnetic_order": "antiferromagnetic", "vCPU_hours": 8.0, "longest_run": "Our DFT code, r²SCANh relaxation (12 atoms, 32 k-points, spin-polarised, 6 steps): 11 min on 16 vCPUs (AMD EPYC)"}]}, "without_a_value": [{"methods": ["AM05 in VASP", "revTPSS in VASP"], "why": "It gave no result. The electrons did not reach self-consistency."}, {"methods": ["SCAN in VASP"], "why": "Our set-up doesn't run it."}, {"methods": ["r²SCAN-L in VASP"], "why": "Our set-up doesn't run it."}, {"methods": ["OFR2 in VASP"], "why": "Our set-up doesn't run it."}, {"methods": ["AFQMC on the volume"], "why": "Our set-up doesn't run it: As it's set up here, AFQMC walks closed shells at one k-point, so it takes only an insulator without moments, and this crystal isn't one."}], "notes_on_the_results": {"notes_on_several_methods": [{"methods": ["BLYP", "revPBE", "RPBE", "B3LYP"], "note": "Its relaxation moved far from the starting structure, so its bonding may differ from the real crystal's."}, {"methods": ["BLYP", "revPBE", "RPBE", "B3LYP"], "note": "Its layers, chains or molecules are all but unbound in this functional, so its volume probably depends on where the relaxation stopped."}]}}